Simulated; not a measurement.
{"formula": "GaAs", "space_group": "F-43m", "property": "optical phonons", "units": {"highest phonon at Γ without LO–TO splitting": "cm⁻¹"}, "notes": ["A measured frequency includes anharmonicity, which a harmonic one leaves out, and a mode that the measurement doesn't see can lie higher.", "The starting structure is a measured one from the Crystallography Open Database, with 2 atoms in the primitive cell.", "A method without structure_from relaxed the crystal itself. Its time sums all of its runs on this crystal, with any search of magnetic orders. A method with structure_from starts from that ground state, whose runs its time leaves out, and so does one with relaxed_again_from, which then relaxes the crystal by its own method. Runs on elements and free atoms, which many crystals share, are mostly left out too. Machines differ, so like runs' times can differ severalfold. K-points are counted before symmetry."], "measured": [{"quantity": "highest zone-centre phonon that isn't an LO mode", "value": 268, "conditions": "at 300 K, by infrared reflectivity, on a single crystal", "source": "Chen, Stanford Electronics Laboratories Technical Report No. 5108-1, 1965"}], "calculated": {"learned potentials": [{"method": "PET-MAD, harmonic, on a structure that the potential relaxed and DFT didn't", "program": "the learned potential PET-MAD", "relaxed_again_from": "r²SCAN", "calculation": "harmonic phonons in a learned potential", "values": {"highest phonon at Γ without LO–TO splitting": 259}, "minus_measured": {"highest phonon at Γ without LO–TO splitting": -9}, "vCPU_hours": 0.024, "longest_run": "phonopy, phonon spectrum and thermal properties from given force constants (2 atoms): 2 s on 4 vCPUs (AMD EPYC)"}, {"method": "PET-OMAD, harmonic, on a structure that the potential relaxed and DFT didn't", "program": "the learned potential PET-OMAD", "relaxed_again_from": "r²SCAN", "calculation": "harmonic phonons in a learned potential", "values": {"highest phonon at Γ without LO–TO splitting": 255}, "minus_measured": {"highest phonon at Γ without LO–TO splitting": -13}, "vCPU_hours": 0.019, "longest_run": "phonopy, phonon spectrum and thermal properties from given force constants (2 atoms): 2 s on 4 vCPUs (AMD EPYC)"}, {"method": "PET-OMat, harmonic, on a structure that the potential relaxed and DFT didn't", "program": "the learned potential PET-OMat", "relaxed_again_from": "r²SCAN", "calculation": "harmonic phonons in a learned potential", "values": {"highest phonon at Γ without LO–TO splitting": 252}, "minus_measured": {"highest phonon at Γ without LO–TO splitting": -16}, "vCPU_hours": 0.019, "longest_run": "phonopy, phonon spectrum and thermal properties from given force constants (2 atoms): 2 s on 4 vCPUs (AMD EPYC)"}], "the local density approximation": [{"method": "LDA", "program": "our DFT code", "structure_from": "LDA", "calculation": "lattice dynamics at Γ", "values": {"highest phonon at Γ without LO–TO splitting": 269}, "minus_measured": {"highest phonon at Γ without LO–TO splitting": 1}, "vCPU_hours": 0.0078, "longest_run": "Our DFT code, LDA DFPT Γ-point phonons with their ground state (2 atoms, 1,024 k-points): 7 s on 4 vCPUs (Intel Xeon)"}], "GGAs": [{"method": "AM05", "program": "VASP 6.6.1", "structure_from": "AM05", "calculation": "lattice dynamics at Γ", "values": {"highest phonon at Γ without LO–TO splitting": 261}, "minus_measured": {"highest phonon at Γ without LO–TO splitting": -7}}, {"method": "BLYP", "program": "our DFT code", "structure_from": "BLYP", "calculation": "lattice dynamics at Γ", "values": {"highest phonon at Γ without LO–TO splitting": 235}, "minus_measured": {"highest phonon at Γ without LO–TO splitting": -33}, "vCPU_hours": 0.073, "longest_run": "Our DFT code, BLYP DFPT Γ-point phonons with their ground state (2 atoms, 16×16×16 k-mesh): 66 s on 4 vCPUs (Intel Xeon)"}, {"method": "PBE", "program": "our DFT code", "structure_from": "PBE", "calculation": "lattice dynamics at Γ", "values": {"highest phonon at Γ without LO–TO splitting": 252}, "minus_measured": {"highest phonon at Γ without LO–TO splitting": -16}, "vCPU_hours": 0.012, "longest_run": "Our DFT code, PBE DFPT Γ-point phonons with their ground state (2 atoms, 9×9×9 k-mesh): 11 s on 4 vCPUs (Intel Xeon)"}, {"method": "PBEsol", "program": "our DFT code", "structure_from": "PBEsol", "calculation": "lattice dynamics at Γ", "values": {"highest phonon at Γ without LO–TO splitting": 263}, "minus_measured": {"highest phonon at Γ without LO–TO splitting": -5}, "vCPU_hours": 0.016, "longest_run": "Our DFT code, PBEsol DFPT Γ-point phonons with their ground state (2 atoms, 9×9×9 k-mesh): 14 s on 4 vCPUs (Intel Xeon)"}, {"method": "PBEsol, harmonic, on the crystal relaxed again in that", "program": "our DFT code", "relaxed_again_from": "r²SCAN", "calculation": "harmonic phonons", "values": {"highest phonon at Γ without LO–TO splitting": 263}, "minus_measured": {"highest phonon at Γ without LO–TO splitting": -5}, "vCPU_hours": 0.9, "longest_run": "Our DFT code, PBEsol single point (4 atoms, 864 k-points): 57 s on 4 vCPUs (Intel Xeon)"}, {"method": "revPBE", "program": "our DFT code", "structure_from": "revPBE", "calculation": "lattice dynamics at Γ", "values": {"highest phonon at Γ without LO–TO splitting": 246}, "minus_measured": {"highest phonon at Γ without LO–TO splitting": -22}, "vCPU_hours": 0.031, "longest_run": "Our DFT code, revPBE DFPT Γ-point phonons with their ground state (2 atoms, 16×16×16 k-mesh): 28 s on 4 vCPUs (Intel Xeon)"}, {"method": "RPBE", "program": "our DFT code", "structure_from": "RPBE", "calculation": "lattice dynamics at Γ", "values": {"highest phonon at Γ without LO–TO splitting": 244}, "minus_measured": {"highest phonon at Γ without LO–TO splitting": -24}, "vCPU_hours": 0.032, "longest_run": "Our DFT code, RPBE DFPT Γ-point phonons with their ground state (2 atoms, 16×16×16 k-mesh): 29 s on 4 vCPUs (Intel Xeon)"}], "GGAs with dispersion forces": [{"method": "BEEF-vdW", "program": "VASP 6.6.1", "structure_from": "BEEF-vdW", "calculation": "lattice dynamics at Γ", "values": {"highest phonon at Γ without LO–TO splitting": 246}, "minus_measured": {"highest phonon at Γ without LO–TO splitting": -22}}, {"method": "optB86b-vdW", "program": "VASP 6.6.1", "structure_from": "optB86b-vdW", "calculation": "lattice dynamics at Γ", "values": {"highest phonon at Γ without LO–TO splitting": 257}, "minus_measured": {"highest phonon at Γ without LO–TO splitting": -11}}, {"method": "optB88-vdW", "program": "VASP 6.6.1", "structure_from": "optB88-vdW", "calculation": "lattice dynamics at Γ", "values": {"highest phonon at Γ without LO–TO splitting": 252}, "minus_measured": {"highest phonon at Γ without LO–TO splitting": -16}}, {"method": "PBE+D3", "program": "our DFT code", "structure_from": "PBE+D3", "calculation": "lattice dynamics at Γ", "values": {"highest phonon at Γ without LO–TO splitting": 264}, "minus_measured": {"highest phonon at Γ without LO–TO splitting": -4}, "vCPU_hours": 0.0044, "longest_run": "Our DFT code, PBE+D3 DFPT Γ-point phonons with their ground state (2 atoms, 9×9×9 k-mesh): 4 s on 4 vCPUs (Intel Xeon)"}, {"method": "rev-vdW-DF2", "program": "VASP 6.6.1", "structure_from": "rev-vdW-DF2", "calculation": "lattice dynamics at Γ", "values": {"highest phonon at Γ without LO–TO splitting": 255}, "minus_measured": {"highest phonon at Γ without LO–TO splitting": -13}}, {"method": "revPBE+D3", "program": "our DFT code", "structure_from": "revPBE+D3", "calculation": "lattice dynamics at Γ", "values": {"highest phonon at Γ without LO–TO splitting": 269}, "minus_measured": {"highest phonon at Γ without LO–TO splitting": 1}, "vCPU_hours": 0.0056, "longest_run": "Our DFT code, revPBE+D3 DFPT Γ-point phonons with their ground state (2 atoms, 1,024 k-points): 5 s on 4 vCPUs (Intel Xeon)"}, {"method": "rVV10", "program": "VASP 6.6.1", "structure_from": "rVV10", "calculation": "lattice dynamics at Γ", "values": {"highest phonon at Γ without LO–TO splitting": 247}, "minus_measured": {"highest phonon at Γ without LO–TO splitting": -21}}, {"method": "vdW-DF-cx", "program": "VASP 6.6.1", "structure_from": "vdW-DF-cx", "calculation": "lattice dynamics at Γ", "values": {"highest phonon at Γ without LO–TO splitting": 261}, "minus_measured": {"highest phonon at Γ without LO–TO splitting": -7}}, {"method": "vdW-DF2", "program": "VASP 6.6.1", "structure_from": "vdW-DF2", "calculation": "lattice dynamics at Γ", "values": {"highest phonon at Γ without LO–TO splitting": 226}, "minus_measured": {"highest phonon at Γ without LO–TO splitting": -42}}, {"method": "vdW-DF3-opt2", "program": "VASP 6.6.1", "structure_from": "vdW-DF3-opt2", "calculation": "lattice dynamics at Γ", "values": {"highest phonon at Γ without LO–TO splitting": 256}, "minus_measured": {"highest phonon at Γ without LO–TO splitting": -12}}], "meta-GGAs": [{"method": "LAK", "program": "VASP 6.6.1", "structure_from": "LAK", "calculation": "lattice dynamics at Γ", "values": {"highest phonon at Γ without LO–TO splitting": 263}, "minus_measured": {"highest phonon at Γ without LO–TO splitting": -5}}, {"method": "MS2", "program": "VASP 6.6.1", "structure_from": "MS2", "calculation": "lattice dynamics at Γ", "values": {"highest phonon at Γ without LO–TO splitting": 268}, "minus_measured": {"highest phonon at Γ without LO–TO splitting": 0}}, {"method": "OFR2", "program": "VASP 6.6.1", "structure_from": "OFR2", "calculation": "lattice dynamics at Γ", "values": {"highest phonon at Γ without LO–TO splitting": 266}, "minus_measured": {"highest phonon at Γ without LO–TO splitting": -2}}, {"method": "revTPSS", "program": "VASP 6.6.1", "structure_from": "revTPSS", "calculation": "lattice dynamics at Γ", "values": {"highest phonon at Γ without LO–TO splitting": 259}, "minus_measured": {"highest phonon at Γ without LO–TO splitting": -9}}, {"method": "r²SCAN", "program": "our DFT code", "structure_from": "r²SCAN", "calculation": "lattice dynamics at Γ", "values": {"highest phonon at Γ without LO–TO splitting": 265}, "minus_measured": {"highest phonon at Γ without LO–TO splitting": -3}, "vCPU_hours": 0.048, "longest_run": "Our DFT code, r²SCAN DFPT Γ-point phonons with their ground state (2 atoms, 8×8×8 k-mesh): 43 s on 4 vCPUs (Intel Xeon)"}, {"method": "r²SCAN+D3", "program": "our DFT code", "structure_from": "r²SCAN+D3", "calculation": "lattice dynamics at Γ", "values": {"highest phonon at Γ without LO–TO splitting": 270}, "minus_measured": {"highest phonon at Γ without LO–TO splitting": 2}, "vCPU_hours": 0.058, "longest_run": "Our DFT code, r²SCAN+D3 DFPT Γ-point phonons with their ground state (2 atoms, 8×8×8 k-mesh): 52 s on 4 vCPUs (Intel Xeon)"}, {"method": "r²SCAN+D4", "program": "our DFT code", "structure_from": "r²SCAN+D4", "calculation": "lattice dynamics at Γ", "values": {"highest phonon at Γ without LO–TO splitting": 269}, "minus_measured": {"highest phonon at Γ without LO–TO splitting": 1}, "vCPU_hours": 0.0067, "longest_run": "Our DFT code, r²SCAN+D4 finite-difference Γ-point phonons with their ground state (2 atoms, 8×8×8 k-mesh): 6 s on 4 vCPUs (Intel Xeon)"}, {"method": "r²SCAN+rVV10", "program": "our DFT code", "structure_from": "r²SCAN+rVV10", "calculation": "lattice dynamics at Γ", "values": {"highest phonon at Γ without LO–TO splitting": 269}, "minus_measured": {"highest phonon at Γ without LO–TO splitting": 1}, "vCPU_hours": 0.049, "longest_run": "Our DFT code, r²SCAN+rVV10 finite-difference Γ-point phonons with their ground state (2 atoms, 8×8×8 k-mesh): 44 s on 4 vCPUs (Intel Xeon)"}, {"method": "r²SCAN, harmonic", "program": "our DFT code", "structure_from": "r²SCAN", "calculation": "harmonic phonons", "values": {"highest phonon at Γ without LO–TO splitting": 265}, "minus_measured": {"highest phonon at Γ without LO–TO splitting": -3}, "vCPU_hours": 1.9, "longest_run": "Our DFT code, r²SCAN single point (4 atoms, 864 k-points): 2.4 min on 4 vCPUs (Intel Xeon)"}, {"method": "SCAN", "program": "VASP 6.6.1", "structure_from": "SCAN", "calculation": "lattice dynamics at Γ", "values": {"highest phonon at Γ without LO–TO splitting": 267}, "minus_measured": {"highest phonon at Γ without LO–TO splitting": -1}}], "hybrid functionals": [{"method": "B3LYP", "program": "our DFT code", "structure_from": "B3LYP", "calculation": "lattice dynamics at Γ", "values": {"highest phonon at Γ without LO–TO splitting": 256}, "minus_measured": {"highest phonon at Γ without LO–TO splitting": -12}, "vCPU_hours": 0.32, "longest_run": "Our DFT code, B3LYP DFPT Γ-point phonons with their ground state (2 atoms, 9×9×9 k-mesh): 72 s on 16 vCPUs (Intel Xeon)"}, {"method": "HSE06", "program": "our DFT code", "structure_from": "HSE06", "calculation": "lattice dynamics at Γ", "values": {"highest phonon at Γ without LO–TO splitting": 268}, "minus_measured": {"highest phonon at Γ without LO–TO splitting": 0}, "vCPU_hours": 0.25, "longest_run": "Our DFT code, HSE06 DFPT Γ-point phonons with their ground state (2 atoms, 8×8×8 k-mesh): 57 s on 16 vCPUs (Intel Xeon)"}, {"method": "HSE06+D3", "program": "our DFT code", "structure_from": "HSE06+D3", "calculation": "lattice dynamics at Γ", "values": {"highest phonon at Γ without LO–TO splitting": 280}, "minus_measured": {"highest phonon at Γ without LO–TO splitting": 12}, "vCPU_hours": 0.27, "longest_run": "Our DFT code, HSE06+D3 DFPT Γ-point phonons with their ground state (2 atoms, 8×8×8 k-mesh): 60 s on 16 vCPUs (Intel Xeon)"}, {"method": "HSEsol", "program": "our DFT code", "structure_from": "HSEsol", "calculation": "lattice dynamics at Γ", "values": {"highest phonon at Γ without LO–TO splitting": 275}, "minus_measured": {"highest phonon at Γ without LO–TO splitting": 7}, "vCPU_hours": 0.24, "longest_run": "Our DFT code, HSEsol DFPT Γ-point phonons with their ground state (2 atoms, 8×8×8 k-mesh): 55 s on 16 vCPUs (Intel Xeon)"}, {"method": "PBE0", "program": "our DFT code", "structure_from": "PBE0", "calculation": "lattice dynamics at Γ", "values": {"highest phonon at Γ without LO–TO splitting": 270}, "minus_measured": {"highest phonon at Γ without LO–TO splitting": 2}, "vCPU_hours": 0.59, "longest_run": "Our DFT code, PBE0 DFPT Γ-point phonons with their ground state (2 atoms, 8×8×8 k-mesh): 2.2 min on 16 vCPUs (Intel Xeon)"}, {"method": "r²SCAN0", "program": "our DFT code", "structure_from": "r²SCAN0", "calculation": "lattice dynamics at Γ", "values": {"highest phonon at Γ without LO–TO splitting": 275}, "minus_measured": {"highest phonon at Γ without LO–TO splitting": 7}, "vCPU_hours": 0.28, "longest_run": "Our DFT code, r²SCAN0 DFPT Γ-point phonons with their ground state (2 atoms, 8×8×8 k-mesh): 64 s on 16 vCPUs (Intel Xeon)"}, {"method": "r²SCANh", "program": "our DFT code", "structure_from": "r²SCANh", "calculation": "lattice dynamics at Γ", "values": {"highest phonon at Γ without LO–TO splitting": 269}, "minus_measured": {"highest phonon at Γ without LO–TO splitting": 1}, "vCPU_hours": 0.24, "longest_run": "Our DFT code, r²SCANh DFPT Γ-point phonons with their ground state (2 atoms, 8×8×8 k-mesh): 53 s on 16 vCPUs (Intel Xeon)"}]}, "without_a_value": [{"methods": ["lattice dynamics at Γ, on r²SCAN-L in VASP"], "why": "It gave no result. The electrons did not reach self-consistency in VASP."}]}